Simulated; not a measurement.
{"formula": "Cr3Ga", "space_group": "Pm-3n", "property": "formation and cohesive energy", "units": {"formation energy": "eV per atom", "cohesive energy": "eV per atom"}, "notes": ["A measured enthalpy of formation is usually for about 298 K, and from the elements in their standard states. It includes zero-point motion and the heat that the compound and its elements take up from 0 K, which a calculated formation energy leaves out.", "The measured volume is a single paper's, mostly at room temperature, and other papers' can differ from it by 1 or 2%.", "The starting structure is a measured one from the Crystallography Open Database, with 8 atoms in the primitive cell.", "Each ground state has the lowest of a few collinear magnetic orders, which needn't be the real crystal's.", "A method without structure_from relaxed the crystal itself. Its time sums all of its runs on this crystal, with any search of magnetic orders. A method with structure_from starts from that ground state, whose runs its time leaves out, and so does one with relaxed_again_from, which then relaxes the crystal by its own method. Runs on elements and free atoms, which many crystals share, are mostly left out too. Machines differ, so like runs' times can differ severalfold. K-points are counted before symmetry."], "measured": [{"quantity": "enthalpy of formation", "value": -0.122, "conditions": "give or take 0.019, by high-temperature direct synthesis calorimetry, taken here to be of the form with space group Pm-3n", "source": "Meschel and Kleppa, Journal of Alloys and Compounds, 1999"}, {"quantity": "cohesive energy", "value": 3.92, "conditions": "as an enthalpy, which we made from the first enthalpy of formation above and the elements' measured enthalpies of atomisation at 298 K", "source": "for the elements, McBride et al., NASA Glenn Coefficients for Calculating Thermodynamic Properties of Individual Species, 2002", "remark": "Vibrations, and the free atoms' spin–orbit coupling, usually put such a value below the cohesive energy that is calculated without them, most of all with light or with heavy elements."}], "calculated": {"learned potentials": [{"method": "MACE-MPA-0 (a learned potential that was trained on PBE), at its own relaxed structure and not DFT's", "program": "UPET 0.3.1; MACE 0.3.16; ASE 3.30", "values": {"formation energy": -0.04}, "minus_measured": {"formation energy": 0.082}, "vCPU_hours": 0.17, "longest_run": "The learned potentials MACE-MPA-0, PET-MAD, PET-OMat and PET-OMATPES, relaxation in each (1 atom): 23 s on 4 vCPUs (AMD EPYC)", "time_is_shared_with": ["PET-OMATPES", "PET-OMat"]}, {"method": "PET-OMat (a learned potential that was trained on PBE), at its own relaxed structure and not DFT's", "program": "UPET 0.3.1; MACE 0.3.16; ASE 3.30", "values": {"formation energy": 0.016}, "minus_measured": {"formation energy": 0.138}, "vCPU_hours": 0.17, "longest_run": "The learned potentials MACE-MPA-0, PET-MAD, PET-OMat and PET-OMATPES, relaxation in each (1 atom): 23 s on 4 vCPUs (AMD EPYC)", "time_is_shared_with": ["PET-OMATPES", "MACE-MPA-0"]}, {"method": "PET-OMATPES (a learned potential that was trained on r²SCAN), at its own relaxed structure and not DFT's", "program": "UPET 0.3.1; MACE 0.3.16; ASE 3.30", "notes": ["In our tests against r²SCAN, PET-OMATPES's formation energies were typically 0.2 eV too low for each Cr (with a scatter of 0.15)."], "values": {"formation energy": -0.049}, "minus_measured": {"formation energy": 0.073}, "vCPU_hours": 0.17, "longest_run": "The learned potentials MACE-MPA-0, PET-MAD, PET-OMat and PET-OMATPES, relaxation in each (1 atom): 23 s on 4 vCPUs (AMD EPYC)", "time_is_shared_with": ["PET-OMat", "MACE-MPA-0"]}], "the local density approximation": [{"method": "LDA", "program": "our DFT code", "notes": ["Its PAW files were made for PBE, and in tests two programs' LDA formation energies typically differed by 0.01 eV per atom, and by 0.02 in oxides."], "values": {"formation energy": -0.094}, "minus_measured": {"formation energy": 0.028}, "volume_above_measured_percent": -10.0, "magnetic_order": "none", "vCPU_hours": 0.39, "longest_run": "Our DFT code, LDA single point (16 atoms, 250 k-points, spin-polarised, light settings): 40 s on 4 vCPUs (Intel Xeon)"}], "GGAs": [{"method": "AM05", "program": "VASP 6.6.1", "values": {"formation energy": -0.095}, "minus_measured": {"formation energy": 0.027}, "volume_above_measured_percent": -7.6, "magnetic_order": "none"}, {"method": "BLYP", "program": "our DFT code", "values": {"formation energy": 0.052}, "minus_measured": {"formation energy": 0.174}, "volume_above_measured_percent": -0.2, "magnetic_order": "none", "vCPU_hours": 0.87, "longest_run": "Our DFT code, BLYP single point (16 atoms, 250 k-points, spin-polarised, light settings): 67 s on 4 vCPUs (AMD EPYC)"}, {"method": "PBE", "program": "VASP 6.6.1", "values": {"formation energy": -0.035}, "minus_measured": {"formation energy": 0.087}, "volume_above_measured_percent": -3.7, "magnetic_order": "none"}, {"method": "PBE", "program": "our DFT code", "values": {"formation energy": -0.037}, "minus_measured": {"formation energy": 0.085}, "volume_above_measured_percent": -3.8, "magnetic_order": "none", "vCPU_hours": 0.53, "longest_run": "Our DFT code, PBE single point (16 atoms, 250 k-points, spin-polarised, light settings): 39 s on 4 vCPUs (Intel Xeon)"}, {"method": "PBEsol", "program": "our DFT code", "values": {"formation energy": -0.079}, "minus_measured": {"formation energy": 0.043}, "volume_above_measured_percent": -7.4, "magnetic_order": "none", "vCPU_hours": 0.46, "longest_run": "Our DFT code, PBEsol single point (16 atoms, 250 k-points, spin-polarised, light settings): 53 s on 4 vCPUs (AMD EPYC)"}, {"method": "PBEsol", "program": "VASP 6.6.1", "values": {"formation energy": -0.08}, "minus_measured": {"formation energy": 0.042}, "volume_above_measured_percent": -7.3, "magnetic_order": "none"}, {"method": "revPBE", "program": "our DFT code", "values": {"formation energy": -0.015}, "minus_measured": {"formation energy": 0.107}, "volume_above_measured_percent": -2.3, "magnetic_order": "none", "vCPU_hours": 0.69, "longest_run": "Our DFT code, revPBE single point (16 atoms, 250 k-points, spin-polarised, light settings): 59 s on 4 vCPUs (Intel Xeon)"}, {"method": "RPBE", "program": "our DFT code", "values": {"formation energy": -0.006}, "minus_measured": {"formation energy": 0.116}, "volume_above_measured_percent": -1.6, "magnetic_order": "none", "vCPU_hours": 0.89, "longest_run": "Our DFT code, RPBE single point (16 atoms, 250 k-points, spin-polarised, light settings): 89 s on 4 vCPUs (Intel Xeon)"}], "GGAs with dispersion forces": [{"method": "BEEF-vdW", "program": "VASP 6.6.1", "values": {"formation energy": 0.0}, "minus_measured": {"formation energy": 0.122}, "volume_above_measured_percent": -3.1, "magnetic_order": "none"}, {"method": "optB86b-vdW", "program": "VASP 6.6.1", "values": {"formation energy": -0.046}, "minus_measured": {"formation energy": 0.076}, "volume_above_measured_percent": -5.8, "magnetic_order": "none"}, {"method": "optB88-vdW", "program": "VASP 6.6.1", "values": {"formation energy": -0.014}, "minus_measured": {"formation energy": 0.108}, "volume_above_measured_percent": -4.5, "magnetic_order": "none"}, {"method": "PBE+D3", "program": "our DFT code", "values": {"formation energy": -0.074}, "minus_measured": {"formation energy": 0.048}, "volume_above_measured_percent": -6.6, "magnetic_order": "none", "vCPU_hours": 0.52, "longest_run": "Our DFT code, PBE+D3 single point (16 atoms, 250 k-points, spin-polarised, light settings): 47 s on 4 vCPUs (Intel Xeon)"}, {"method": "rev-vdW-DF2", "program": "VASP 6.6.1", "values": {"formation energy": -0.039}, "minus_measured": {"formation energy": 0.083}, "volume_above_measured_percent": -5.6, "magnetic_order": "none"}, {"method": "revPBE+D3", "program": "our DFT code", "values": {"formation energy": -0.09}, "minus_measured": {"formation energy": 0.032}, "volume_above_measured_percent": -7.7, "magnetic_order": "none", "vCPU_hours": 0.69, "longest_run": "Our DFT code, revPBE+D3 single point (16 atoms, 250 k-points, spin-polarised, light settings): 48 s on 4 vCPUs (Intel Xeon)"}, {"method": "rVV10", "program": "VASP 6.6.1", "values": {"formation energy": -0.004}, "minus_measured": {"formation energy": 0.118}, "volume_above_measured_percent": -2.5, "magnetic_order": "none"}, {"method": "vdW-DF-cx", "program": "VASP 6.6.1", "values": {"formation energy": -0.064}, "minus_measured": {"formation energy": 0.058}, "volume_above_measured_percent": -6.8, "magnetic_order": "none"}, {"method": "vdW-DF2", "program": "VASP 6.6.1", "values": {"formation energy": 0.099}, "minus_measured": {"formation energy": 0.221}, "volume_above_measured_percent": 1.7, "magnetic_order": "none"}, {"method": "vdW-DF3-opt2", "program": "VASP 6.6.1", "values": {"formation energy": -0.042}, "minus_measured": {"formation energy": 0.08}, "volume_above_measured_percent": -5.9, "magnetic_order": "none"}, {"method": "BEEF-vdW, with its ensemble's spread", "program": "VASP 6.6.1", "relaxed_again_from": "r²SCAN", "uncertainty_of_the_calculation": {"formation energy": 0.1}, "values": {"formation energy": 0.0}, "minus_measured": {"formation energy": 0.122}}], "meta-GGAs": [{"method": "LAK", "program": "VASP 6.6.1", "values": {"formation energy": 0.007}, "minus_measured": {"formation energy": 0.129}, "volume_above_measured_percent": 19.8, "magnetic_order": "antiferromagnetic"}, {"method": "MS2", "program": "VASP 6.6.1", "notes": ["In our tests on magnetic metals, MS2's runs in VASP on one structure settled in states up to 0.17 eV per atom apart."], "values": {"formation energy": 0.078}, "minus_measured": {"formation energy": 0.2}, "volume_above_measured_percent": -4.2, "magnetic_order": "antiferromagnetic"}, {"method": "OFR2", "program": "VASP 6.6.1", "notes": ["In our tests this functional took one or more elements, which it isn't run on, to energies that seem too low by over 0.1 eV per atom. A compound could do the same."], "values": {"formation energy": -0.007}, "minus_measured": {"formation energy": 0.115}, "volume_above_measured_percent": -7.0, "magnetic_order": "none"}, {"method": "revTPSS", "program": "VASP 6.6.1", "notes": ["In our tests this functional took one or more elements, which it isn't run on, to energies that seem too low by over 0.1 eV per atom. A compound could do the same."], "values": {"formation energy": -0.07}, "minus_measured": {"formation energy": 0.052}, "volume_above_measured_percent": -6.9, "magnetic_order": "none"}, {"method": "r²SCAN", "program": "our DFT code", "values": {"formation energy": -0.007, "cohesive energy": 3.33}, "minus_measured": {"formation energy": 0.115, "cohesive energy": -0.59}, "volume_above_measured_percent": 13.9, "magnetic_order": "antiferromagnetic", "vCPU_hours": 1.6, "longest_run": "Our DFT code, r²SCAN single point (16 atoms, 250 k-points, spin-polarised, light settings): 35 s on 4 vCPUs (AMD EPYC)"}, {"method": "r²SCAN", "program": "VASP 6.6.1", "values": {"formation energy": -0.008, "cohesive energy": 3.32}, "minus_measured": {"formation energy": 0.114, "cohesive energy": -0.6}, "volume_above_measured_percent": 14.3, "magnetic_order": "antiferromagnetic"}, {"method": "r²SCAN", "program": "ABINIT 10.8.3", "values": {"formation energy": -0.014}, "minus_measured": {"formation energy": 0.108}, "volume_above_measured_percent": 14.5, "magnetic_order": "antiferromagnetic"}, {"method": "r²SCAN+D3", "program": "our DFT code", "values": {"formation energy": -0.004}, "minus_measured": {"formation energy": 0.118}, "volume_above_measured_percent": 11.4, "magnetic_order": "antiferromagnetic", "vCPU_hours": 2.1, "longest_run": "Our DFT code, r²SCAN+D3 relaxation (16 atoms, 180 k-points, spin-polarised, 8 steps): 56 s on 16 vCPUs (Intel Xeon)"}, {"method": "r²SCAN+D4", "program": "our DFT code", "values": {"formation energy": -0.008}, "minus_measured": {"formation energy": 0.114}, "volume_above_measured_percent": 12.2, "magnetic_order": "antiferromagnetic", "vCPU_hours": 2.0, "longest_run": "Our DFT code, r²SCAN+D4 single point (16 atoms, 250 k-points, spin-polarised, light settings): 49 s on 4 vCPUs (Intel Xeon)"}, {"method": "r²SCAN+rVV10", "program": "our DFT code", "values": {"formation energy": -0.003, "cohesive energy": 3.57}, "minus_measured": {"formation energy": 0.119, "cohesive energy": -0.35}, "volume_above_measured_percent": 12.1, "magnetic_order": "antiferromagnetic", "vCPU_hours": 2.0, "longest_run": "Our DFT code, r²SCAN+rVV10 single point (8 atoms, 500 k-points, spin-polarised, light settings): 29 s on 4 vCPUs (Intel Xeon)"}, {"method": "SCAN", "program": "VASP 6.6.1", "values": {"formation energy": 0.014}, "minus_measured": {"formation energy": 0.136}, "volume_above_measured_percent": 11.6, "magnetic_order": "antiferromagnetic"}], "hybrid functionals": [{"method": "B3LYP", "program": "our DFT code", "values": {"formation energy": -0.012}, "minus_measured": {"formation energy": 0.11}, "volume_above_measured_percent": 25.4, "magnetic_order": "antiferromagnetic", "vCPU_hours": 5.0, "longest_run": "Our DFT code, B3LYP relaxation (8 atoms, 128 k-points, spin-polarised, 6 steps): 8.4 min on 16 vCPUs (AMD EPYC)"}, {"method": "HSE06", "program": "our DFT code", "values": {"formation energy": -0.081}, "minus_measured": {"formation energy": 0.041}, "volume_above_measured_percent": 23.4, "magnetic_order": "antiferromagnetic", "vCPU_hours": 3.6, "longest_run": "Our DFT code, HSE06 relaxation (8 atoms, 128 k-points, spin-polarised, 6 steps): 4.5 min on 16 vCPUs (AMD EPYC)"}, {"method": "HSE06+D3", "program": "our DFT code", "values": {"formation energy": -0.074}, "minus_measured": {"formation energy": 0.048}, "volume_above_measured_percent": 16.2, "magnetic_order": "antiferromagnetic", "vCPU_hours": 5.8, "longest_run": "Our DFT code, HSE06+D3 relaxation (8 atoms, 128 k-points, spin-polarised, 4 steps): 10 min on 16 vCPUs (Intel Xeon)"}, {"method": "HSEsol", "program": "our DFT code", "values": {"formation energy": -0.066}, "minus_measured": {"formation energy": 0.056}, "volume_above_measured_percent": 17.9, "magnetic_order": "antiferromagnetic", "vCPU_hours": 4.0, "longest_run": "Our DFT code, HSEsol relaxation (8 atoms, 128 k-points, spin-polarised, 4 steps): 5.6 min on 16 vCPUs (AMD EPYC)"}, {"method": "PBE0", "program": "our DFT code", "values": {"formation energy": -0.076}, "minus_measured": {"formation energy": 0.046}, "volume_above_measured_percent": 22.9, "magnetic_order": "antiferromagnetic", "vCPU_hours": 8.7, "longest_run": "Our DFT code, PBE0 relaxation (8 atoms, 128 k-points, spin-polarised, 8 steps): 21 min on 16 vCPUs (Intel Xeon)"}, {"method": "r²SCAN0", "program": "our DFT code", "values": {"formation energy": -0.114}, "minus_measured": {"formation energy": 0.008}, "volume_above_measured_percent": 24.6, "magnetic_order": "antiferromagnetic", "vCPU_hours": 5.6, "longest_run": "Our DFT code, r²SCAN0 relaxation (8 atoms, 128 k-points, spin-polarised, 5 steps): 9.5 min on 16 vCPUs (Intel Xeon)"}, {"method": "r²SCANh", "program": "our DFT code", "values": {"formation energy": -0.058}, "minus_measured": {"formation energy": 0.064}, "volume_above_measured_percent": 19.6, "magnetic_order": "antiferromagnetic", "vCPU_hours": 4.6, "longest_run": "Our DFT code, r²SCANh relaxation (8 atoms, 128 k-points, spin-polarised, 6 steps): 7.4 min on 16 vCPUs (Intel Xeon)"}], "the RPA": [{"method": "RPA", "program": "VASP 6.6.1", "structure_from": "r²SCAN", "magnetic_order_of_its_ground_state": "antiferromagnetic", "uncertainty_of_the_calculation": {"formation energy": 0.06, "cohesive energy": 0.1}, "notes": ["In our two tests on magnetic alloys the RPA was no surer than r²SCAN: both came within 0.02 eV per atom of CoPt's measured formation enthalpy, and bound FePt about 0.1 too strongly.", "The RPA's orbitals, r²SCAN's and not PBEsol's, were chosen here partly because they matched measured energies and volumes slightly better, in tests that may have included this crystal."], "values": {"formation energy": 0.06, "cohesive energy": 3.34}, "minus_measured": {"formation energy": 0.18, "cohesive energy": -0.58}}]}, "without_a_value": [{"methods": ["PBE+U in our DFT code"], "why": "Our set-up doesn't run it: PBE+U's Hubbard U and elements' energies were fitted to oxides, and don't hold in an alloy."}, {"methods": ["AFQMC on cohesion, on r²SCAN in our DFT code"], "why": "Our set-up doesn't run it: As it's set up here, AFQMC walks closed shells at one k-point, so it takes only an insulator without moments, and this crystal isn't one."}, {"methods": ["diffusion Monte Carlo on cohesion, on r²SCAN in our DFT code"], "why": "Our set-up doesn't run it: As it's set up here, diffusion Monte Carlo takes only an insulator without moments, and this crystal isn't one."}]}